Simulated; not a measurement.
{"formula": "Be2C", "space_group": "Fm-3m", "property": "cell", "units": {"volume": "Å³ per atom", "a": "Å"}, "notes": ["The measured volume is a single paper's, mostly at room temperature, and other papers' can differ from it by 1 or 2%.", "A calculated cell leaves out zero-point and thermal expansion, unless its method names them.", "The starting structure is a measured one from the Crystallography Open Database, with 3 atoms in the primitive cell.", "A method without structure_from relaxed the crystal itself. Its time sums all of its runs on this crystal, with any search of magnetic orders. A method with structure_from starts from that ground state, whose runs its time leaves out, and so does one with relaxed_again_from, which then relaxes the crystal by its own method. Runs on elements and free atoms, which many crystals share, are mostly left out too. Machines differ, so like runs' times can differ severalfold. K-points are counted before symmetry."], "measured": [{"quantity": "volume", "value": 6.76, "conditions": "at an unlisted temperature", "source": "Wyckoff, Crystal Structures, volume 1, 1963; COD 9009053"}, {"quantity": "a", "value": 4.33, "conditions": "at an unlisted temperature", "source": "Wyckoff, Crystal Structures, volume 1, 1963; COD 9009053"}], "calculated": {"learned potentials": [{"method": "MACE-MPA-0 (a learned potential that was trained on PBE), at its own relaxed structure and not DFT's", "program": "UPET 0.3.1; MACE 0.3.16; ASE 3.30", "calculation": "a look by learned potentials", "values": {"volume": 6.47}, "minus_measured": {"volume": -0.29}, "vCPU_hours": 0.13, "longest_run": "The learned potentials MACE-MPA-0, PET-MAD, PET-OMat and PET-OMATPES, relaxation in each (3 atoms): 28 s on 4 vCPUs (AMD EPYC)", "time_is_shared_with": ["PET-MAD", "PET-OMATPES", "PET-OMat"]}, {"method": "PET-MAD (a learned potential that was trained on r²SCAN), at its own relaxed structure and not DFT's", "program": "UPET 0.3.1; MACE 0.3.16; ASE 3.30", "calculation": "a look by learned potentials", "values": {"volume": 6.75}, "minus_measured": {"volume": -0.01}, "vCPU_hours": 0.13, "longest_run": "The learned potentials MACE-MPA-0, PET-MAD, PET-OMat and PET-OMATPES, relaxation in each (3 atoms): 28 s on 4 vCPUs (AMD EPYC)", "time_is_shared_with": ["PET-OMATPES", "PET-OMat", "MACE-MPA-0"]}, {"method": "PET-OMat (a learned potential that was trained on PBE), at its own relaxed structure and not DFT's", "program": "UPET 0.3.1; MACE 0.3.16; ASE 3.30", "calculation": "a look by learned potentials", "values": {"volume": 6.78}, "minus_measured": {"volume": 0.02}, "vCPU_hours": 0.13, "longest_run": "The learned potentials MACE-MPA-0, PET-MAD, PET-OMat and PET-OMATPES, relaxation in each (3 atoms): 28 s on 4 vCPUs (AMD EPYC)", "time_is_shared_with": ["PET-MAD", "PET-OMATPES", "MACE-MPA-0"]}, {"method": "PET-OMATPES (a learned potential that was trained on r²SCAN), at its own relaxed structure and not DFT's", "program": "UPET 0.3.1; MACE 0.3.16; ASE 3.30", "calculation": "a look by learned potentials", "values": {"volume": 6.74}, "minus_measured": {"volume": -0.02}, "vCPU_hours": 0.13, "longest_run": "The learned potentials MACE-MPA-0, PET-MAD, PET-OMat and PET-OMATPES, relaxation in each (3 atoms): 28 s on 4 vCPUs (AMD EPYC)", "time_is_shared_with": ["PET-MAD", "PET-OMat", "MACE-MPA-0"]}], "the local density approximation": [{"method": "LDA", "program": "our DFT code", "values": {"volume": 6.48, "a": 4.268}, "minus_measured": {"volume": -0.28, "a": -0.062}, "volume_above_measured_percent": -4.2, "vCPU_hours": 0.0078, "longest_run": "Our DFT code, LDA single point (3 atoms, 432 k-points, spin-polarised): 1 s on 4 vCPUs (AMD EPYC)"}], "GGAs": [{"method": "AM05", "program": "VASP 6.6.1", "values": {"volume": 6.69, "a": 4.313}, "minus_measured": {"volume": -0.07, "a": -0.017}, "volume_above_measured_percent": -1.2}, {"method": "BLYP", "program": "our DFT code", "values": {"volume": 6.84, "a": 4.345}, "minus_measured": {"volume": 0.08, "a": 0.015}, "volume_above_measured_percent": 1.1, "vCPU_hours": 0.0078, "longest_run": "Our DFT code, BLYP single point (3 atoms, 432 k-points, spin-polarised): 1 s on 4 vCPUs (AMD EPYC)"}, {"method": "PBE", "program": "VASP 6.6.1", "values": {"volume": 6.78, "a": 4.334}, "minus_measured": {"volume": 0.02, "a": 0.004}, "volume_above_measured_percent": 0.3}, {"method": "PBE", "program": "our DFT code", "values": {"volume": 6.76, "a": 4.328}, "minus_measured": {"volume": 0.0, "a": -0.002}, "volume_above_measured_percent": -0.1, "vCPU_hours": 0.0078, "longest_run": "Our DFT code, PBE single point (3 atoms, 432 k-points, spin-polarised): 1 s on 4 vCPUs (AMD EPYC)"}, {"method": "PBEsol", "program": "our DFT code", "values": {"volume": 6.67, "a": 4.311}, "minus_measured": {"volume": -0.09, "a": -0.019}, "volume_above_measured_percent": -1.3, "vCPU_hours": 0.0089, "longest_run": "Our DFT code, PBEsol single point (3 atoms, 432 k-points, spin-polarised): 2 s on 4 vCPUs (Intel Xeon)"}, {"method": "PBEsol", "program": "VASP 6.6.1", "values": {"volume": 6.7, "a": 4.316}, "minus_measured": {"volume": -0.06, "a": -0.014}, "volume_above_measured_percent": -1.0}, {"method": "revPBE", "program": "our DFT code", "values": {"volume": 6.87, "a": 4.353}, "minus_measured": {"volume": 0.11, "a": 0.023}, "volume_above_measured_percent": 1.6, "vCPU_hours": 0.0067, "longest_run": "Our DFT code, revPBE single point (3 atoms, 432 k-points, spin-polarised): 1 s on 4 vCPUs (Intel Xeon)"}, {"method": "RPBE", "program": "our DFT code", "values": {"volume": 6.9, "a": 4.359}, "minus_measured": {"volume": 0.14, "a": 0.029}, "volume_above_measured_percent": 2.0, "vCPU_hours": 0.0067, "longest_run": "Our DFT code, RPBE single point (3 atoms, 432 k-points, spin-polarised): 1 s on 4 vCPUs (AMD EPYC)"}], "GGAs with dispersion forces": [{"method": "BEEF-vdW", "program": "VASP 6.6.1", "values": {"volume": 6.76, "a": 4.328}, "minus_measured": {"volume": 0.0, "a": -0.002}, "volume_above_measured_percent": -0.1}, {"method": "optB86b-vdW", "program": "VASP 6.6.1", "values": {"volume": 6.74, "a": 4.325}, "minus_measured": {"volume": -0.02, "a": -0.005}, "volume_above_measured_percent": -0.4}, {"method": "optB88-vdW", "program": "VASP 6.6.1", "values": {"volume": 6.73, "a": 4.323}, "minus_measured": {"volume": -0.03, "a": -0.007}, "volume_above_measured_percent": -0.5}, {"method": "PBE+D3", "program": "our DFT code", "values": {"volume": 6.51, "a": 4.274}, "minus_measured": {"volume": -0.25, "a": -0.056}, "volume_above_measured_percent": -3.8, "vCPU_hours": 0.0089, "longest_run": "Our DFT code, PBE+D3 single point (3 atoms, 432 k-points, spin-polarised): 1 s on 4 vCPUs (AMD EPYC)"}, {"method": "rev-vdW-DF2", "program": "VASP 6.6.1", "values": {"volume": 6.72, "a": 4.32}, "minus_measured": {"volume": -0.04, "a": -0.01}, "volume_above_measured_percent": -0.7}, {"method": "revPBE+D3", "program": "our DFT code", "values": {"volume": 6.36, "a": 4.241}, "minus_measured": {"volume": -0.4, "a": -0.089}, "volume_above_measured_percent": -6.0, "vCPU_hours": 0.0089, "longest_run": "Our DFT code, revPBE+D3 single point (3 atoms, 432 k-points, spin-polarised): 1 s on 4 vCPUs (AMD EPYC)"}, {"method": "rVV10", "program": "VASP 6.6.1", "values": {"volume": 6.78, "a": 4.333}, "minus_measured": {"volume": 0.02, "a": 0.003}, "volume_above_measured_percent": 0.2}, {"method": "vdW-DF-cx", "program": "VASP 6.6.1", "values": {"volume": 6.78, "a": 4.333}, "minus_measured": {"volume": 0.02, "a": 0.003}, "volume_above_measured_percent": 0.2}, {"method": "vdW-DF2", "program": "VASP 6.6.1", "values": {"volume": 6.84, "a": 4.346}, "minus_measured": {"volume": 0.08, "a": 0.016}, "volume_above_measured_percent": 1.1}, {"method": "vdW-DF3-opt2", "program": "VASP 6.6.1", "values": {"volume": 6.7, "a": 4.315}, "minus_measured": {"volume": -0.06, "a": -0.015}, "volume_above_measured_percent": -1.0}], "meta-GGAs": [{"method": "LAK", "program": "VASP 6.6.1", "values": {"volume": 6.72, "a": 4.32}, "minus_measured": {"volume": -0.04, "a": -0.01}, "volume_above_measured_percent": -0.7}, {"method": "MS2", "program": "VASP 6.6.1", "values": {"volume": 6.66, "a": 4.307}, "minus_measured": {"volume": -0.1, "a": -0.023}, "volume_above_measured_percent": -1.6}, {"method": "OFR2", "program": "VASP 6.6.1", "values": {"volume": 6.84, "a": 4.345}, "minus_measured": {"volume": 0.08, "a": 0.015}, "volume_above_measured_percent": 1.1}, {"method": "revTPSS", "program": "VASP 6.6.1", "values": {"volume": 6.75, "a": 4.327}, "minus_measured": {"volume": -0.01, "a": -0.003}, "volume_above_measured_percent": -0.2}, {"method": "r²SCAN", "program": "our DFT code", "values": {"volume": 6.72, "a": 4.321}, "minus_measured": {"volume": -0.04, "a": -0.009}, "volume_above_measured_percent": -0.6, "vCPU_hours": 0.0089, "longest_run": "Our DFT code, r²SCAN relaxation (3 atoms, 432 k-points, 4 steps): 2 s on 4 vCPUs (AMD EPYC)"}, {"method": "r²SCAN", "program": "VASP 6.6.1", "values": {"volume": 6.75, "a": 4.327}, "minus_measured": {"volume": -0.01, "a": -0.003}, "volume_above_measured_percent": -0.2}, {"method": "r²SCAN", "program": "ABINIT 10.8.3", "values": {"volume": 6.74, "a": 4.324}, "minus_measured": {"volume": -0.02, "a": -0.006}, "volume_above_measured_percent": -0.4}, {"method": "r²SCAN+D3", "program": "our DFT code", "values": {"volume": 6.61, "a": 4.296}, "minus_measured": {"volume": -0.15, "a": -0.034}, "volume_above_measured_percent": -2.3, "vCPU_hours": 0.011, "longest_run": "Our DFT code, r²SCAN+D3 single point (3 atoms, 432 k-points, spin-polarised): 3 s on 4 vCPUs (Intel Xeon)"}, {"method": "r²SCAN+D4", "program": "our DFT code", "values": {"volume": 6.68, "a": 4.311}, "minus_measured": {"volume": -0.08, "a": -0.019}, "volume_above_measured_percent": -1.3, "vCPU_hours": 0.011, "longest_run": "Our DFT code, r²SCAN+D4 single point (3 atoms, 432 k-points, spin-polarised): 3 s on 4 vCPUs (Intel Xeon)"}, {"method": "r²SCAN+rVV10", "program": "our DFT code", "values": {"volume": 6.71, "a": 4.318}, "minus_measured": {"volume": -0.05, "a": -0.012}, "volume_above_measured_percent": -0.8, "vCPU_hours": 0.012, "longest_run": "Our DFT code, r²SCAN+rVV10 relaxation (3 atoms, 432 k-points, 4 steps): 4 s on 4 vCPUs (Intel Xeon)"}, {"method": "r²SCAN-L", "program": "VASP 6.6.1", "values": {"volume": 6.73, "a": 4.322}, "minus_measured": {"volume": -0.03, "a": -0.008}, "volume_above_measured_percent": -0.6}, {"method": "SCAN", "program": "VASP 6.6.1", "values": {"volume": 6.7, "a": 4.315}, "minus_measured": {"volume": -0.06, "a": -0.015}, "volume_above_measured_percent": -1.0}], "hybrid functionals": [{"method": "B3LYP", "program": "our DFT code", "values": {"volume": 6.71, "a": 4.318}, "minus_measured": {"volume": -0.05, "a": -0.012}, "volume_above_measured_percent": -0.8, "vCPU_hours": 0.069, "longest_run": "Our DFT code, B3LYP relaxation (3 atoms, 6×6×6 k-mesh, 4 steps): 10 s on 16 vCPUs (AMD EPYC)"}, {"method": "HSE06", "program": "our DFT code", "values": {"volume": 6.65, "a": 4.306}, "minus_measured": {"volume": -0.11, "a": -0.024}, "volume_above_measured_percent": -1.7, "vCPU_hours": 0.042, "longest_run": "Our DFT code, HSE06 relaxation (3 atoms, 6×6×6 k-mesh, 4 steps): 5 s on 16 vCPUs (AMD EPYC)"}, {"method": "HSE06", "program": "VASP 6.6.1", "values": {"volume": 6.68, "a": 4.312}, "minus_measured": {"volume": -0.08, "a": -0.018}, "volume_above_measured_percent": -1.2}, {"method": "HSE06+D3", "program": "our DFT code", "values": {"volume": 6.42, "a": 4.254}, "minus_measured": {"volume": -0.34, "a": -0.076}, "volume_above_measured_percent": -5.2, "vCPU_hours": 0.061, "longest_run": "Our DFT code, HSE06+D3 relaxation (3 atoms, 6×6×6 k-mesh, 5 steps): 7 s on 16 vCPUs (AMD EPYC)"}, {"method": "HSEsol", "program": "our DFT code", "values": {"volume": 6.59, "a": 4.293}, "minus_measured": {"volume": -0.17, "a": -0.037}, "volume_above_measured_percent": -2.5, "vCPU_hours": 0.064, "longest_run": "Our DFT code, HSEsol relaxation (3 atoms, 6×6×6 k-mesh, 4 steps): 10 s on 16 vCPUs (AMD EPYC)"}, {"method": "PBE0", "program": "our DFT code", "values": {"volume": 6.65, "a": 4.306}, "minus_measured": {"volume": -0.11, "a": -0.024}, "volume_above_measured_percent": -1.7, "vCPU_hours": 0.051, "longest_run": "Our DFT code, PBE0 relaxation (3 atoms, 6×6×6 k-mesh, 4 steps): 6 s on 16 vCPUs (Intel Xeon)"}, {"method": "r²SCAN0", "program": "our DFT code", "values": {"volume": 6.65, "a": 4.304}, "minus_measured": {"volume": -0.11, "a": -0.026}, "volume_above_measured_percent": -1.8, "vCPU_hours": 0.078, "longest_run": "Our DFT code, r²SCAN0 single point with band energies (3 atoms, 432 k-points, bands at 1 k-point): 10 s on 16 vCPUs (AMD EPYC)"}, {"method": "r²SCANh", "program": "our DFT code", "values": {"volume": 6.69, "a": 4.314}, "minus_measured": {"volume": -0.07, "a": -0.016}, "volume_above_measured_percent": -1.1, "vCPU_hours": 0.06, "longest_run": "Our DFT code, r²SCANh relaxation (3 atoms, 6×6×6 k-mesh, 4 steps): 8 s on 16 vCPUs (AMD EPYC)"}]}}